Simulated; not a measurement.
{"formula": "Ba2In2Se5", "space_group": "Pbca", "property": "cell", "units": {"volume": "Å³ per atom", "a": "Å", "b": "Å", "c": "Å"}, "notes": ["The measured volume is a single paper's, mostly at room temperature, and other papers' can differ from it by 1 or 2%.", "A calculated cell leaves out zero-point and thermal expansion, unless its method names them.", "The starting structure is a measured one from the Crystallography Open Database, with 72 atoms in the primitive cell.", "A method without structure_from relaxed the crystal itself. Its time sums all of its runs on this crystal, with any search of magnetic orders. A method with structure_from starts from that ground state, whose runs its time leaves out, and so does one with relaxed_again_from, which then relaxes the crystal by its own method. Runs on elements and free atoms, which many crystals share, are mostly left out too. Machines differ, so like runs' times can differ severalfold. K-points are counted before symmetry."], "measured": [{"quantity": "volume", "value": 30.57, "conditions": "at an unlisted temperature", "source": "Eisenmann and Hofmann, Zeitschrift für anorganische und allgemeine Chemie 580, 151, 1990; COD 1539701"}, {"quantity": "a", "value": 12.225, "conditions": "at an unlisted temperature", "source": "Eisenmann and Hofmann, Zeitschrift für anorganische und allgemeine Chemie 580, 151, 1990; COD 1539701"}, {"quantity": "b", "value": 13.657, "conditions": "at an unlisted temperature", "source": "Eisenmann and Hofmann, Zeitschrift für anorganische und allgemeine Chemie 580, 151, 1990; COD 1539701"}, {"quantity": "c", "value": 13.182, "conditions": "at an unlisted temperature", "source": "Eisenmann and Hofmann, Zeitschrift für anorganische und allgemeine Chemie 580, 151, 1990; COD 1539701"}], "calculated": {"the local density approximation": [{"method": "LDA", "program": "our DFT code", "values": {"volume": 28.9, "a": 12.061, "b": 13.35, "c": 12.921}, "minus_measured": {"volume": -1.67, "a": -0.164, "b": -0.307, "c": -0.261}, "volume_above_measured_percent": -5.5, "vCPU_hours": 1.8, "longest_run": "Our DFT code, LDA single point (72 atoms, 4 k-points, spin-polarised): 3.2 min on 16 vCPUs (Intel Xeon)"}], "GGAs": [{"method": "AM05", "program": "VASP 6.6.1", "values": {"volume": 30.9, "a": 12.32, "b": 13.653, "c": 13.226}, "minus_measured": {"volume": 0.33, "a": 0.095, "b": -0.004, "c": 0.044}, "volume_above_measured_percent": 1.1}, {"method": "BLYP", "program": "our DFT code", "values": {"volume": 34.94, "a": 12.836, "b": 14.231, "c": 13.772}, "minus_measured": {"volume": 4.37, "a": 0.611, "b": 0.574, "c": 0.59}, "volume_above_measured_percent": 14.3, "vCPU_hours": 1.9, "longest_run": "Our DFT code, BLYP single point with band energies (72 atoms, 4 k-points, bands at 48 k-points): 2.3 min on 16 vCPUs (AMD EPYC)"}, {"method": "PBE", "program": "VASP 6.6.1", "values": {"volume": 32.28, "a": 12.489, "b": 13.862, "c": 13.422}, "minus_measured": {"volume": 1.71, "a": 0.264, "b": 0.205, "c": 0.24}, "volume_above_measured_percent": 5.6}, {"method": "PBE", "program": "our DFT code", "values": {"volume": 32.28, "a": 12.491, "b": 13.864, "c": 13.422}, "minus_measured": {"volume": 1.71, "a": 0.266, "b": 0.207, "c": 0.24}, "volume_above_measured_percent": 5.6, "vCPU_hours": 1.4, "longest_run": "Our DFT code, PBE single point with band energies (72 atoms, 4 k-points, bands at 48 k-points): 2.8 min on 16 vCPUs (AMD EPYC)"}, {"method": "PBEsol", "program": "our DFT code", "values": {"volume": 30.06, "a": 12.208, "b": 13.54, "c": 13.095}, "minus_measured": {"volume": -0.51, "a": -0.017, "b": -0.117, "c": -0.087}, "volume_above_measured_percent": -1.7, "vCPU_hours": 2.4, "longest_run": "Our DFT code, PBEsol single point with band energies (72 atoms, 4 k-points, bands at 42 k-points): 5.0 min on 16 vCPUs (Intel Xeon)"}, {"method": "PBEsol", "program": "VASP 6.6.1", "values": {"volume": 30.08, "a": 12.217, "b": 13.531, "c": 13.102}, "minus_measured": {"volume": -0.49, "a": -0.008, "b": -0.126, "c": -0.08}, "volume_above_measured_percent": -1.6}, {"method": "revPBE", "program": "our DFT code", "values": {"volume": 33.74, "a": 12.666, "b": 14.09, "c": 13.61}, "minus_measured": {"volume": 3.17, "a": 0.441, "b": 0.433, "c": 0.428}, "volume_above_measured_percent": 10.4, "vCPU_hours": 2.6, "longest_run": "Our DFT code, revPBE single point (72 atoms, 3×3×3 k-mesh): 3.6 min on 16 vCPUs (Intel Xeon)"}, {"method": "RPBE", "program": "our DFT code", "values": {"volume": 34.26, "a": 12.715, "b": 14.183, "c": 13.679}, "minus_measured": {"volume": 3.69, "a": 0.49, "b": 0.526, "c": 0.497}, "volume_above_measured_percent": 12.1, "vCPU_hours": 2.6, "longest_run": "Our DFT code, RPBE single point with band energies (72 atoms, 4 k-points, bands at 48 k-points): 4.5 min on 16 vCPUs (Intel Xeon)"}], "GGAs with dispersion forces": [{"method": "BEEF-vdW", "program": "VASP 6.6.1", "values": {"volume": 32.9, "a": 12.537, "b": 13.977, "c": 13.518}, "minus_measured": {"volume": 2.33, "a": 0.312, "b": 0.32, "c": 0.336}, "volume_above_measured_percent": 7.6}, {"method": "optB86b-vdW", "program": "VASP 6.6.1", "values": {"volume": 30.64, "a": 12.272, "b": 13.653, "c": 13.165}, "minus_measured": {"volume": 0.07, "a": 0.047, "b": -0.004, "c": -0.017}, "volume_above_measured_percent": 0.2}, {"method": "optB88-vdW", "program": "VASP 6.6.1", "values": {"volume": 31.28, "a": 12.341, "b": 13.744, "c": 13.276}, "minus_measured": {"volume": 0.71, "a": 0.116, "b": 0.087, "c": 0.094}, "volume_above_measured_percent": 2.3}, {"method": "PBE+D3", "program": "our DFT code", "values": {"volume": 30.4, "a": 12.236, "b": 13.621, "c": 13.133}, "minus_measured": {"volume": -0.17, "a": 0.011, "b": -0.036, "c": -0.049}, "volume_above_measured_percent": -0.5, "vCPU_hours": 1.6, "longest_run": "Our DFT code, PBE+D3 single point with band energies (72 atoms, 4 k-points, bands at 42 k-points): 2.4 min on 16 vCPUs (AMD EPYC)"}, {"method": "rev-vdW-DF2", "program": "VASP 6.6.1", "values": {"volume": 30.79, "a": 12.292, "b": 13.672, "c": 13.193}, "minus_measured": {"volume": 0.22, "a": 0.067, "b": 0.015, "c": 0.011}, "volume_above_measured_percent": 0.7}, {"method": "revPBE+D3", "program": "our DFT code", "values": {"volume": 30.02, "a": 12.177, "b": 13.608, "c": 13.045}, "minus_measured": {"volume": -0.55, "a": -0.048, "b": -0.049, "c": -0.137}, "volume_above_measured_percent": -1.8, "vCPU_hours": 1.4, "longest_run": "Our DFT code, revPBE+D3 single point with band energies (72 atoms, 4 k-points, bands at 42 k-points): 2.5 min on 16 vCPUs (AMD EPYC)"}, {"method": "rVV10", "program": "VASP 6.6.1", "values": {"volume": 31.9, "a": 12.429, "b": 13.821, "c": 13.372}, "minus_measured": {"volume": 1.33, "a": 0.204, "b": 0.164, "c": 0.19}, "volume_above_measured_percent": 4.4}, {"method": "vdW-DF-cx", "program": "VASP 6.6.1", "values": {"volume": 30.08, "a": 12.2, "b": 13.579, "c": 13.074}, "minus_measured": {"volume": -0.49, "a": -0.025, "b": -0.078, "c": -0.108}, "volume_above_measured_percent": -1.6}, {"method": "vdW-DF2", "program": "VASP 6.6.1", "values": {"volume": 34.54, "a": 12.753, "b": 14.177, "c": 13.755}, "minus_measured": {"volume": 3.97, "a": 0.528, "b": 0.52, "c": 0.573}, "volume_above_measured_percent": 13.0}, {"method": "vdW-DF3-opt2", "program": "VASP 6.6.1", "values": {"volume": 30.52, "a": 12.257, "b": 13.632, "c": 13.154}, "minus_measured": {"volume": -0.05, "a": 0.032, "b": -0.025, "c": -0.028}, "volume_above_measured_percent": -0.1}], "meta-GGAs": [{"method": "LAK", "program": "VASP 6.6.1", "values": {"volume": 33.02, "a": 12.553, "b": 13.989, "c": 13.541}, "minus_measured": {"volume": 2.45, "a": 0.328, "b": 0.332, "c": 0.359}, "volume_above_measured_percent": 8.0}, {"method": "MS2", "program": "VASP 6.6.1", "values": {"volume": 31.2, "a": 12.348, "b": 13.722, "c": 13.256}, "minus_measured": {"volume": 0.63, "a": 0.123, "b": 0.065, "c": 0.074}, "volume_above_measured_percent": 2.1}, {"method": "revTPSS", "program": "VASP 6.6.1", "values": {"volume": 30.96, "a": 12.31, "b": 13.711, "c": 13.209}, "minus_measured": {"volume": 0.39, "a": 0.085, "b": 0.054, "c": 0.027}, "volume_above_measured_percent": 1.3}, {"method": "r²SCAN", "program": "our DFT code", "values": {"volume": 31.59, "a": 12.368, "b": 13.8, "c": 13.324}, "minus_measured": {"volume": 1.02, "a": 0.143, "b": 0.143, "c": 0.142}, "volume_above_measured_percent": 3.3, "vCPU_hours": 1.8, "H100_GPU_hours": 0.0027, "longest_run": "Our DFT code, r²SCAN single point with band energies (72 atoms, 4 k-points, bands at 42 k-points): 5.5 min on 16 vCPUs (Intel Xeon)"}, {"method": "r²SCAN", "program": "VASP 6.6.1", "values": {"volume": 31.58, "a": 12.372, "b": 13.794, "c": 13.324}, "minus_measured": {"volume": 1.01, "a": 0.147, "b": 0.137, "c": 0.142}, "volume_above_measured_percent": 3.3}, {"method": "r²SCAN+D3", "program": "our DFT code", "values": {"volume": 30.81, "a": 12.263, "b": 13.699, "c": 13.205}, "minus_measured": {"volume": 0.24, "a": 0.038, "b": 0.042, "c": 0.023}, "volume_above_measured_percent": 0.8, "vCPU_hours": 2.3, "longest_run": "Our DFT code, r²SCAN+D3 single point with band energies (72 atoms, 4 k-points, bands at 42 k-points): 4.4 min on 16 vCPUs (Intel Xeon)"}, {"method": "r²SCAN+D4", "program": "our DFT code", "values": {"volume": 31.1, "a": 12.296, "b": 13.737, "c": 13.255}, "minus_measured": {"volume": 0.53, "a": 0.071, "b": 0.08, "c": 0.073}, "volume_above_measured_percent": 1.7, "vCPU_hours": 2.6, "longest_run": "Our DFT code, r²SCAN+D4 single point with band energies (72 atoms, 4 k-points, bands at 5 k-points): 3.6 min on 16 vCPUs (Intel Xeon)"}, {"method": "r²SCAN+rVV10", "program": "our DFT code", "values": {"volume": 30.72, "a": 12.254, "b": 13.684, "c": 13.19}, "minus_measured": {"volume": 0.15, "a": 0.029, "b": 0.027, "c": 0.008}, "volume_above_measured_percent": 0.5, "vCPU_hours": 1.7, "longest_run": "Our DFT code, r²SCAN+rVV10 relaxation (72 atoms, 4 k-points, 6 steps): 7.7 min on 4 vCPUs (AMD EPYC 7R43)"}, {"method": "SCAN", "program": "VASP 6.6.1", "values": {"volume": 31.41, "a": 12.349, "b": 13.762, "c": 13.307}, "minus_measured": {"volume": 0.84, "a": 0.124, "b": 0.105, "c": 0.125}, "volume_above_measured_percent": 2.8}], "hybrid functionals": [{"method": "B3LYP", "program": "our DFT code", "values": {"volume": 33.81, "a": 12.69, "b": 14.093, "c": 13.61}, "minus_measured": {"volume": 3.24, "a": 0.465, "b": 0.436, "c": 0.428}, "volume_above_measured_percent": 10.6, "vCPU_hours": 5.4, "H100_GPU_hours": 0.0027, "longest_run": "Our DFT code, r²SCAN single point with band energies (72 atoms, 4 k-points, bands at 48 k-points): 3.3 min on 16 vCPUs (AMD EPYC)"}, {"method": "HSE06", "program": "our DFT code", "values": {"volume": 31.69, "a": 12.39, "b": 13.808, "c": 13.337}, "minus_measured": {"volume": 1.12, "a": 0.165, "b": 0.151, "c": 0.155}, "volume_above_measured_percent": 3.7, "vCPU_hours": 3.3, "H100_GPU_hours": 0.0027, "longest_run": "Our DFT code, r²SCAN single point (72 atoms, 4 k-points, spin-polarised): 2.2 min on 4 vCPUs (AMD EPYC 9R45)"}, {"method": "HSE06+D3", "program": "our DFT code", "values": {"volume": 29.35, "a": 12.082, "b": 13.491, "c": 12.966}, "minus_measured": {"volume": -1.22, "a": -0.143, "b": -0.166, "c": -0.216}, "volume_above_measured_percent": -4.0, "vCPU_hours": 5.5, "longest_run": "Our DFT code, r²SCAN+rVV10 relaxation (72 atoms, 4 k-points, 6 steps): 7.7 min on 4 vCPUs (AMD EPYC 7R43)"}, {"method": "HSEsol", "program": "our DFT code", "values": {"volume": 30.2, "a": 12.203, "b": 13.575, "c": 13.127}, "minus_measured": {"volume": -0.37, "a": -0.022, "b": -0.082, "c": -0.055}, "volume_above_measured_percent": -1.2, "vCPU_hours": 31, "H100_GPU_hours": 0.0038, "longest_run": "Our DFT code, HSEsol single point (72 atoms, 2 k-points): 33 min on 32 vCPUs (AMD EPYC)"}, {"method": "PBE0", "program": "our DFT code", "values": {"volume": 31.62, "a": 12.384, "b": 13.801, "c": 13.319}, "minus_measured": {"volume": 1.05, "a": 0.159, "b": 0.144, "c": 0.137}, "volume_above_measured_percent": 3.4, "vCPU_hours": 4.3, "H100_GPU_hours": 0.0027, "longest_run": "Our DFT code, r²SCAN single point with band energies (72 atoms, 4 k-points, bands at 42 k-points): 3.9 min on 16 vCPUs (AMD EPYC)"}, {"method": "r²SCAN0", "program": "our DFT code", "values": {"volume": 31.27, "a": 12.321, "b": 13.758, "c": 13.282}, "minus_measured": {"volume": 0.7, "a": 0.096, "b": 0.101, "c": 0.1}, "volume_above_measured_percent": 2.3, "vCPU_hours": 5.3, "H100_GPU_hours": 0.0027, "longest_run": "Our DFT code, r²SCAN single point with band energies (72 atoms, 4 k-points, bands at 42 k-points): 3.8 min on 16 vCPUs (Intel Xeon)"}, {"method": "r²SCANh", "program": "our DFT code", "values": {"volume": 31.46, "a": 12.346, "b": 13.782, "c": 13.313}, "minus_measured": {"volume": 0.89, "a": 0.121, "b": 0.125, "c": 0.131}, "volume_above_measured_percent": 2.9, "vCPU_hours": 4.7, "H100_GPU_hours": 0.0027, "longest_run": "Our DFT code, r²SCAN single point with band energies (72 atoms, 4 k-points, bands at 42 k-points): 2.9 min on 16 vCPUs (Intel Xeon)"}]}, "without_a_value": [{"methods": ["HSE06 in VASP"], "why": "It gave no result. The cell is over our size limit for HSE06 in VASP, which counts its volume, electrons and k-points."}, {"methods": ["r²SCAN in ABINIT"], "why": "It gave no result. The electrons did not reach self-consistency."}, {"methods": ["r²SCAN-L in VASP"], "why": "Our set-up doesn't run it."}, {"methods": ["OFR2 in VASP"], "why": "Our set-up doesn't run it."}]}